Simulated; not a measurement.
{"formula": "KClO3", "space_group": "P2_1/m", "property": "cell", "units": {"volume": "Å³ per atom", "a": "Å", "b": "Å", "c": "Å", "β": "degrees"}, "notes": ["The measured volume is a single paper's, mostly at room temperature, and other papers' can differ from it by 1 or 2%.", "A calculated cell leaves out zero-point and thermal expansion, unless its method names them.", "The starting structure is a measured one from the Crystallography Open Database, with 10 atoms in the primitive cell.", "The measured cell has been carried to the calculated one's setting, which needn't be its paper's.", "A method without structure_from relaxed the crystal itself. Its time sums all of its runs on this crystal, with any search of magnetic orders. A method with structure_from starts from that ground state, whose runs its time leaves out, and so does one with relaxed_again_from, which then relaxes the crystal by its own method. Runs on elements and free atoms, which many crystals share, are mostly left out too. Machines differ, so like runs' times can differ severalfold. K-points are counted before symmetry."], "measured": [{"quantity": "volume", "value": 17.05, "conditions": "at an unlisted temperature", "source": "Acta Crystallographica B 37, 913, 1981; COD 2106873"}, {"quantity": "a", "value": 4.63, "conditions": "at an unlisted temperature", "source": "Acta Crystallographica B 37, 913, 1981; COD 2106873"}, {"quantity": "b", "value": 5.568, "conditions": "at an unlisted temperature", "source": "Acta Crystallographica B 37, 913, 1981; COD 2106873"}, {"quantity": "c", "value": 6.968, "conditions": "at an unlisted temperature", "source": "Acta Crystallographica B 37, 913, 1981; COD 2106873"}, {"quantity": "β", "value": 108.37, "conditions": "at an unlisted temperature", "source": "Acta Crystallographica B 37, 913, 1981; COD 2106873"}], "calculated": {"learned potentials": [{"method": "MACE-MPA-0 (a learned potential that was trained on PBE), at its own relaxed structure and not DFT's", "program": "UPET 0.3.1; MACE 0.3.16; ASE 3.30", "calculation": "a look by learned potentials", "values": {"volume": 19.13}, "minus_measured": {"volume": 2.08}, "vCPU_hours": 0.88, "longest_run": "The learned potentials MACE-MPA-0, PET-MAD, PET-OMat and PET-OMATPES, relaxation in each (20 atoms): 89 s on 4 vCPUs (AMD EPYC)", "time_is_shared_with": ["PET-MAD", "PET-OMATPES", "PET-OMat"]}, {"method": "PET-MAD (a learned potential that was trained on r²SCAN), at its own relaxed structure and not DFT's", "program": "UPET 0.3.1; MACE 0.3.16; ASE 3.30", "calculation": "a look by learned potentials", "values": {"volume": 17.1}, "minus_measured": {"volume": 0.05}, "vCPU_hours": 0.88, "longest_run": "The learned potentials MACE-MPA-0, PET-MAD, PET-OMat and PET-OMATPES, relaxation in each (20 atoms): 89 s on 4 vCPUs (AMD EPYC)", "time_is_shared_with": ["PET-OMATPES", "PET-OMat", "MACE-MPA-0"]}, {"method": "PET-OMat (a learned potential that was trained on PBE), at its own relaxed structure and not DFT's", "program": "UPET 0.3.1; MACE 0.3.16; ASE 3.30", "calculation": "a look by learned potentials", "values": {"volume": 18.77}, "minus_measured": {"volume": 1.72}, "vCPU_hours": 0.88, "longest_run": "The learned potentials MACE-MPA-0, PET-MAD, PET-OMat and PET-OMATPES, relaxation in each (20 atoms): 89 s on 4 vCPUs (AMD EPYC)", "time_is_shared_with": ["PET-MAD", "PET-OMATPES", "MACE-MPA-0"]}, {"method": "PET-OMATPES (a learned potential that was trained on r²SCAN), at its own relaxed structure and not DFT's", "program": "UPET 0.3.1; MACE 0.3.16; ASE 3.30", "calculation": "a look by learned potentials", "values": {"volume": 16.8}, "minus_measured": {"volume": -0.25}, "vCPU_hours": 0.88, "longest_run": "The learned potentials MACE-MPA-0, PET-MAD, PET-OMat and PET-OMATPES, relaxation in each (20 atoms): 89 s on 4 vCPUs (AMD EPYC)", "time_is_shared_with": ["PET-MAD", "PET-OMat", "MACE-MPA-0"]}], "the local density approximation": [{"method": "LDA", "program": "our DFT code", "values": {"volume": 15.39, "a": 4.481, "b": 5.433, "c": 6.617, "β": 107.17}, "minus_measured": {"volume": -1.66, "a": -0.149, "b": -0.135, "c": -0.351, "β": -1.2}, "volume_above_measured_percent": -9.7, "vCPU_hours": 0.039, "longest_run": "Our DFT code, LDA relaxation (10 atoms, 60 k-points, 9 steps): 10 s on 4 vCPUs (AMD EPYC)"}], "GGAs": [{"method": "AM05", "program": "VASP 6.6.1", "values": {"volume": 18.69, "a": 4.719, "b": 5.717, "c": 7.397, "β": 110.52}, "minus_measured": {"volume": 1.64, "a": 0.089, "b": 0.149, "c": 0.429, "β": 2.15}, "volume_above_measured_percent": 9.6}, {"method": "BLYP", "program": "our DFT code", "values": {"volume": 19.79, "a": 4.748, "b": 5.86, "c": 7.62, "β": 111.02}, "minus_measured": {"volume": 2.74, "a": 0.118, "b": 0.292, "c": 0.652, "β": 2.65}, "volume_above_measured_percent": 16.1, "vCPU_hours": 0.056, "longest_run": "Our DFT code, BLYP relaxation (10 atoms, 48 k-points, 11 steps): 11 s on 4 vCPUs (AMD EPYC)"}, {"method": "PBE", "program": "VASP 6.6.1", "values": {"volume": 18.92, "a": 4.747, "b": 5.737, "c": 7.414, "β": 110.47}, "minus_measured": {"volume": 1.87, "a": 0.117, "b": 0.169, "c": 0.446, "β": 2.1}, "volume_above_measured_percent": 11.0}, {"method": "PBE", "program": "our DFT code", "values": {"volume": 18.92, "a": 4.745, "b": 5.739, "c": 7.416, "β": 110.41}, "minus_measured": {"volume": 1.87, "a": 0.115, "b": 0.171, "c": 0.448, "β": 2.04}, "volume_above_measured_percent": 11.0, "vCPU_hours": 0.046, "longest_run": "Our DFT code, PBE relaxation (10 atoms, 48 k-points, 10 steps): 8 s on 4 vCPUs (AMD EPYC)"}, {"method": "PBEsol", "program": "our DFT code", "values": {"volume": 17.4, "a": 4.645, "b": 5.601, "c": 7.081, "β": 109.14}, "minus_measured": {"volume": 0.35, "a": 0.015, "b": 0.033, "c": 0.113, "β": 0.77}, "volume_above_measured_percent": 2.1, "vCPU_hours": 0.047, "longest_run": "Our DFT code, PBEsol relaxation (10 atoms, 48 k-points, 9 steps): 10 s on 4 vCPUs (AMD EPYC)"}, {"method": "PBEsol", "program": "VASP 6.6.1", "values": {"volume": 17.42, "a": 4.635, "b": 5.607, "c": 7.097, "β": 109.23}, "minus_measured": {"volume": 0.37, "a": 0.005, "b": 0.039, "c": 0.129, "β": 0.86}, "volume_above_measured_percent": 2.2}, {"method": "revPBE", "program": "our DFT code", "values": {"volume": 21.1, "a": 4.923, "b": 5.91, "c": 7.817, "β": 111.91}, "minus_measured": {"volume": 4.05, "a": 0.293, "b": 0.342, "c": 0.849, "β": 3.54}, "volume_above_measured_percent": 23.8, "vCPU_hours": 0.051, "longest_run": "Our DFT code, revPBE relaxation (10 atoms, 48 k-points, 11 steps): 12 s on 4 vCPUs (AMD EPYC)"}, {"method": "RPBE", "program": "our DFT code", "values": {"volume": 21.27, "a": 4.939, "b": 5.92, "c": 7.841, "β": 111.91}, "minus_measured": {"volume": 4.22, "a": 0.309, "b": 0.352, "c": 0.873, "β": 3.54}, "volume_above_measured_percent": 24.8, "vCPU_hours": 0.052, "longest_run": "Our DFT code, RPBE relaxation (10 atoms, 48 k-points, 11 steps): 13 s on 4 vCPUs (AMD EPYC)"}], "GGAs with dispersion forces": [{"method": "BEEF-vdW", "program": "VASP 6.6.1", "values": {"volume": 19.04, "a": 4.808, "b": 5.731, "c": 7.361, "β": 110.16}, "minus_measured": {"volume": 1.99, "a": 0.178, "b": 0.163, "c": 0.393, "β": 1.79}, "volume_above_measured_percent": 11.7}, {"method": "optB86b-vdW", "program": "VASP 6.6.1", "values": {"volume": 16.93, "a": 4.658, "b": 5.565, "c": 6.874, "β": 108.18}, "minus_measured": {"volume": -0.12, "a": 0.028, "b": -0.003, "c": -0.094, "β": -0.19}, "volume_above_measured_percent": -0.7}, {"method": "optB88-vdW", "program": "VASP 6.6.1", "values": {"volume": 16.87, "a": 4.643, "b": 5.568, "c": 6.864, "β": 108.08}, "minus_measured": {"volume": -0.18, "a": 0.013, "b": 0.0, "c": -0.104, "β": -0.29}, "volume_above_measured_percent": -1.0}, {"method": "PBE+D3", "program": "our DFT code", "values": {"volume": 17.55, "a": 4.679, "b": 5.623, "c": 7.042, "β": 108.7}, "minus_measured": {"volume": 0.5, "a": 0.049, "b": 0.055, "c": 0.074, "β": 0.33}, "volume_above_measured_percent": 2.9, "vCPU_hours": 0.041, "longest_run": "Our DFT code, PBE+D3 single point (10 atoms, 48 k-points, spin-polarised): 7 s on 4 vCPUs (AMD EPYC)"}, {"method": "rev-vdW-DF2", "program": "VASP 6.6.1", "values": {"volume": 17.12, "a": 4.653, "b": 5.585, "c": 6.946, "β": 108.51}, "minus_measured": {"volume": 0.07, "a": 0.023, "b": 0.017, "c": -0.022, "β": 0.14}, "volume_above_measured_percent": 0.4}, {"method": "revPBE+D3", "program": "our DFT code", "values": {"volume": 18.11, "a": 4.756, "b": 5.678, "c": 7.072, "β": 108.49}, "minus_measured": {"volume": 1.06, "a": 0.126, "b": 0.11, "c": 0.104, "β": 0.12}, "volume_above_measured_percent": 6.2, "vCPU_hours": 0.041, "longest_run": "Our DFT code, revPBE+D3 single point (10 atoms, 48 k-points, spin-polarised): 7 s on 4 vCPUs (AMD EPYC)"}, {"method": "rVV10", "program": "VASP 6.6.1", "values": {"volume": 16.83, "a": 4.616, "b": 5.575, "c": 6.874, "β": 107.96}, "minus_measured": {"volume": -0.22, "a": -0.014, "b": 0.007, "c": -0.094, "β": -0.41}, "volume_above_measured_percent": -1.3}, {"method": "vdW-DF-cx", "program": "VASP 6.6.1", "values": {"volume": 17.51, "a": 4.704, "b": 5.609, "c": 7.01, "β": 108.77}, "minus_measured": {"volume": 0.46, "a": 0.074, "b": 0.041, "c": 0.042, "β": 0.4}, "volume_above_measured_percent": 2.7}, {"method": "vdW-DF2", "program": "VASP 6.6.1", "values": {"volume": 17.86, "a": 4.668, "b": 5.696, "c": 7.096, "β": 108.85}, "minus_measured": {"volume": 0.81, "a": 0.038, "b": 0.128, "c": 0.128, "β": 0.48}, "volume_above_measured_percent": 4.7}, {"method": "vdW-DF3-opt2", "program": "VASP 6.6.1", "values": {"volume": 16.74, "a": 4.624, "b": 5.553, "c": 6.862, "β": 108.18}, "minus_measured": {"volume": -0.31, "a": -0.006, "b": -0.015, "c": -0.106, "β": -0.19}, "volume_above_measured_percent": -1.8}], "meta-GGAs": [{"method": "LAK", "program": "VASP 6.6.1", "values": {"volume": 16.31, "a": 4.585, "b": 5.514, "c": 6.76, "β": 107.36}, "minus_measured": {"volume": -0.74, "a": -0.045, "b": -0.054, "c": -0.208, "β": -1.01}, "volume_above_measured_percent": -4.3}, {"method": "MS2", "program": "VASP 6.6.1", "values": {"volume": 17.5, "a": 4.671, "b": 5.598, "c": 7.084, "β": 109.11}, "minus_measured": {"volume": 0.45, "a": 0.041, "b": 0.03, "c": 0.116, "β": 0.74}, "volume_above_measured_percent": 2.7}, {"method": "revTPSS", "program": "VASP 6.6.1", "values": {"volume": 18.66, "a": 4.752, "b": 5.699, "c": 7.342, "β": 110.17}, "minus_measured": {"volume": 1.61, "a": 0.122, "b": 0.131, "c": 0.374, "β": 1.8}, "volume_above_measured_percent": 9.5}, {"method": "r²SCAN", "program": "our DFT code", "values": {"volume": 17.04, "a": 4.657, "b": 5.57, "c": 6.904, "β": 107.95}, "minus_measured": {"volume": -0.01, "a": 0.027, "b": 0.002, "c": -0.064, "β": -0.42}, "volume_above_measured_percent": -0.1, "vCPU_hours": 0.07, "longest_run": "Our DFT code, r²SCAN relaxation (10 atoms, 48 k-points, 7 steps): 11 s on 4 vCPUs (AMD EPYC)"}, {"method": "r²SCAN", "program": "VASP 6.6.1", "values": {"volume": 17.01, "a": 4.654, "b": 5.564, "c": 6.909, "β": 108.06}, "minus_measured": {"volume": -0.04, "a": 0.024, "b": -0.004, "c": -0.059, "β": -0.31}, "volume_above_measured_percent": -0.2}, {"method": "r²SCAN", "program": "ABINIT 10.8.3", "values": {"volume": 17.11, "a": 4.661, "b": 5.58, "c": 6.916, "β": 107.95}, "minus_measured": {"volume": 0.06, "a": 0.031, "b": 0.012, "c": -0.052, "β": -0.42}, "volume_above_measured_percent": 0.4}, {"method": "r²SCAN+D3", "program": "our DFT code", "values": {"volume": 16.51, "a": 4.617, "b": 5.531, "c": 6.773, "β": 107.33}, "minus_measured": {"volume": -0.54, "a": -0.013, "b": -0.037, "c": -0.195, "β": -1.04}, "volume_above_measured_percent": -3.1, "vCPU_hours": 0.059, "longest_run": "Our DFT code, r²SCAN+D3 relaxation (10 atoms, 48 k-points, 8 steps): 9 s on 4 vCPUs (AMD EPYC)"}, {"method": "r²SCAN+D4", "program": "our DFT code", "values": {"volume": 16.64, "a": 4.625, "b": 5.541, "c": 6.806, "β": 107.48}, "minus_measured": {"volume": -0.41, "a": -0.005, "b": -0.027, "c": -0.162, "β": -0.89}, "volume_above_measured_percent": -2.4, "vCPU_hours": 0.057, "longest_run": "Our DFT code, r²SCAN+D4 relaxation (10 atoms, 48 k-points, 8 steps): 9 s on 4 vCPUs (AMD EPYC)"}, {"method": "r²SCAN+rVV10", "program": "our DFT code", "values": {"volume": 16.28, "a": 4.608, "b": 5.51, "c": 6.705, "β": 106.99}, "minus_measured": {"volume": -0.77, "a": -0.022, "b": -0.058, "c": -0.263, "β": -1.38}, "volume_above_measured_percent": -4.5, "vCPU_hours": 0.064, "longest_run": "Our DFT code, r²SCAN+rVV10 relaxation (10 atoms, 48 k-points, 9 steps): 12 s on 4 vCPUs (AMD EPYC)"}, {"method": "SCAN", "program": "VASP 6.6.1", "values": {"volume": 16.66, "a": 4.613, "b": 5.548, "c": 6.833, "β": 107.71}, "minus_measured": {"volume": -0.39, "a": -0.017, "b": -0.02, "c": -0.135, "β": -0.66}, "volume_above_measured_percent": -2.3}], "hybrid functionals": [{"method": "B3LYP", "program": "our DFT code", "values": {"volume": 18.72, "a": 4.684, "b": 5.754, "c": 7.402, "β": 110.25}, "minus_measured": {"volume": 1.67, "a": 0.054, "b": 0.186, "c": 0.434, "β": 1.88}, "volume_above_measured_percent": 9.8, "vCPU_hours": 0.32, "longest_run": "Our DFT code, B3LYP relaxation (10 atoms, 24 k-points, 10 steps): 34 s on 16 vCPUs (AMD EPYC)"}, {"method": "HSE06", "program": "our DFT code", "values": {"volume": 18.17, "a": 4.691, "b": 5.671, "c": 7.255, "β": 109.69}, "minus_measured": {"volume": 1.12, "a": 0.061, "b": 0.103, "c": 0.287, "β": 1.32}, "volume_above_measured_percent": 6.6, "vCPU_hours": 0.23, "longest_run": "Our DFT code, HSE06 relaxation (10 atoms, 24 k-points, 9 steps): 26 s on 16 vCPUs (AMD EPYC)"}, {"method": "HSE06", "program": "VASP 6.6.1", "values": {"volume": 18.14, "a": 4.683, "b": 5.674, "c": 7.261, "β": 109.85}, "minus_measured": {"volume": 1.09, "a": 0.053, "b": 0.106, "c": 0.293, "β": 1.48}, "volume_above_measured_percent": 6.4}, {"method": "HSE06+D3", "program": "our DFT code", "values": {"volume": 16.75, "a": 4.611, "b": 5.551, "c": 6.874, "β": 107.82}, "minus_measured": {"volume": -0.3, "a": -0.019, "b": -0.017, "c": -0.094, "β": -0.55}, "volume_above_measured_percent": -1.7, "vCPU_hours": 0.19, "longest_run": "Our DFT code, HSE06+D3 relaxation (10 atoms, 24 k-points, 7 steps): 15 s on 16 vCPUs (AMD EPYC)"}, {"method": "HSEsol", "program": "our DFT code", "values": {"volume": 17.05, "a": 4.61, "b": 5.576, "c": 7.009, "β": 108.86}, "minus_measured": {"volume": 0.0, "a": -0.02, "b": 0.008, "c": 0.041, "β": 0.49}, "volume_above_measured_percent": 0.0, "vCPU_hours": 0.52, "longest_run": "Our DFT code, HSEsol relaxation (10 atoms, 24 k-points, 6 steps): 85 s on 16 vCPUs (AMD EPYC)"}, {"method": "PBE0", "program": "our DFT code", "values": {"volume": 18.15, "a": 4.69, "b": 5.669, "c": 7.252, "β": 109.75}, "minus_measured": {"volume": 1.1, "a": 0.06, "b": 0.101, "c": 0.284, "β": 1.38}, "volume_above_measured_percent": 6.4, "vCPU_hours": 0.28, "longest_run": "Our DFT code, PBE0 relaxation (10 atoms, 24 k-points, 11 steps): 38 s on 16 vCPUs (AMD EPYC)"}, {"method": "r²SCAN0", "program": "our DFT code", "values": {"volume": 16.84, "a": 4.617, "b": 5.562, "c": 6.892, "β": 107.89}, "minus_measured": {"volume": -0.21, "a": -0.013, "b": -0.006, "c": -0.076, "β": -0.48}, "volume_above_measured_percent": -1.2, "vCPU_hours": 0.27, "longest_run": "Our DFT code, r²SCAN0 relaxation (10 atoms, 24 k-points, 8 steps): 31 s on 16 vCPUs (AMD EPYC)"}, {"method": "r²SCANh", "program": "our DFT code", "values": {"volume": 16.96, "a": 4.639, "b": 5.566, "c": 6.901, "β": 107.94}, "minus_measured": {"volume": -0.09, "a": 0.009, "b": -0.002, "c": -0.067, "β": -0.43}, "volume_above_measured_percent": -0.5, "vCPU_hours": 0.22, "longest_run": "Our DFT code, r²SCANh relaxation (10 atoms, 24 k-points, 7 steps): 27 s on 16 vCPUs (AMD EPYC)"}]}, "without_a_value": [{"methods": ["r²SCAN-L in VASP"], "why": "Our set-up doesn't run it."}, {"methods": ["OFR2 in VASP"], "why": "Our set-up doesn't run it."}]}